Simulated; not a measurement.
{"formula": "K2WO4", "space_group": "C2/m", "property": "formation and cohesive energy", "units": {"formation energy": "eV per atom", "cohesive energy": "eV per atom"}, "notes": ["A measured enthalpy of formation is usually for about 298 K, and from the elements in their standard states. It includes zero-point motion and the heat that the compound and its elements take up from 0 K, which a calculated formation energy leaves out.", "The measured volume is a single paper's, mostly at room temperature, and other papers' can differ from it by 1 or 2%.", "The starting structure is a measured one from the Crystallography Open Database, with 14 atoms in the primitive cell.", "The ground states with a U are in PBE+U (U = 6.2 eV on W).", "A method without structure_from relaxed the crystal itself. Its time sums all of its runs on this crystal, with any search of magnetic orders. A method with structure_from starts from that ground state, whose runs its time leaves out, and so does one with relaxed_again_from, which then relaxes the crystal by its own method. Runs on elements and free atoms, which many crystals share, are mostly left out too. Machines differ, so like runs' times can differ severalfold. K-points are counted before symmetry."], "measured": [{"quantity": "enthalpy of formation", "value": -2.342, "conditions": "at 298 K, from a thermochemical database, taken here to be of the form with space group C2/m", "source": "assessed by Benalia et al., Journal of Physical and Chemical Reference Data, 2023"}, {"quantity": "cohesive energy", "value": 5.34, "conditions": "as an enthalpy, which we made from the first enthalpy of formation above and the elements' measured enthalpies of atomisation at 298 K", "source": "for the elements, Cox et al., CODATA Key Values for Thermodynamics, 1989; McBride et al., NASA Glenn Coefficients for Calculating Thermodynamic Properties of Individual Species, 2002", "remark": "Vibrations, and the free atoms' spin–orbit coupling, usually put such a value below the cohesive energy that is calculated without them, most of all with light or with heavy elements."}], "calculated": {"learned potentials": [{"method": "PET-MAD (a learned potential that was trained on r²SCAN), at its own relaxed structure and not DFT's", "program": "UPET 0.3.1; MACE 0.3.16; ASE 3.30", "values": {"formation energy": -2.387}, "minus_measured": {"formation energy": -0.045}, "vCPU_hours": 0.68, "longest_run": "The learned potentials MACE-MPA-0, PET-MAD, PET-OMat and PET-OMATPES, relaxation in each (60 atoms): 1.7 min on 4 vCPUs (AMD EPYC)", "time_is_shared_with": ["PET-OMATPES"]}, {"method": "PET-OMATPES (a learned potential that was trained on r²SCAN), at its own relaxed structure and not DFT's", "program": "UPET 0.3.1; MACE 0.3.16; ASE 3.30", "values": {"formation energy": -2.354}, "minus_measured": {"formation energy": -0.012}, "vCPU_hours": 0.68, "longest_run": "The learned potentials MACE-MPA-0, PET-MAD, PET-OMat and PET-OMATPES, relaxation in each (60 atoms): 1.7 min on 4 vCPUs (AMD EPYC)", "time_is_shared_with": ["PET-MAD"]}], "the local density approximation": [{"method": "LDA", "program": "our DFT code", "notes": ["Its PAW files were made for PBE, and in tests two programs' LDA formation energies typically differed by 0.01 eV per atom, and by 0.02 in oxides."], "values": {"formation energy": -2.419}, "minus_measured": {"formation energy": -0.077}, "volume_above_measured_percent": -8.3, "vCPU_hours": 0.058, "longest_run": "Our DFT code, LDA single point with band energies (14 atoms, 48 k-points, bands at 107 k-points): 12 s on 4 vCPUs (AMD EPYC)"}], "GGAs": [{"method": "BLYP", "program": "our DFT code", "values": {"formation energy": -2.393}, "minus_measured": {"formation energy": -0.051}, "volume_above_measured_percent": 9.0, "vCPU_hours": 0.056, "longest_run": "Our DFT code, BLYP single point (14 atoms, 144 k-points): 11 s on 4 vCPUs (AMD EPYC)"}, {"method": "PBE", "program": "VASP 6.6.1", "values": {"formation energy": -2.221}, "minus_measured": {"formation energy": 0.121}, "volume_above_measured_percent": 5.3}, {"method": "PBE", "program": "our DFT code", "values": {"formation energy": -2.223}, "minus_measured": {"formation energy": 0.119}, "volume_above_measured_percent": 5.2, "vCPU_hours": 0.051, "longest_run": "Our DFT code, PBE single point (14 atoms, 144 k-points): 12 s on 4 vCPUs (AMD EPYC)"}, {"method": "PBEsol", "program": "our DFT code", "values": {"formation energy": -2.22}, "minus_measured": {"formation energy": 0.122}, "volume_above_measured_percent": -1.1, "vCPU_hours": 0.049, "longest_run": "Our DFT code, PBEsol single point (14 atoms, 180 k-points): 12 s on 4 vCPUs (AMD EPYC)"}, {"method": "PBEsol", "program": "VASP 6.6.1", "values": {"formation energy": -2.222}, "minus_measured": {"formation energy": 0.12}, "volume_above_measured_percent": -1.2}, {"method": "revPBE", "program": "our DFT code", "values": {"formation energy": -2.138}, "minus_measured": {"formation energy": 0.204}, "volume_above_measured_percent": 12.9, "vCPU_hours": 0.059, "longest_run": "Our DFT code, revPBE relaxation (14 atoms, 36 k-points, 7 steps): 12 s on 4 vCPUs (AMD EPYC)"}, {"method": "RPBE", "program": "our DFT code", "values": {"formation energy": -2.146}, "minus_measured": {"formation energy": 0.196}, "volume_above_measured_percent": 14.4, "vCPU_hours": 0.066, "longest_run": "Our DFT code, RPBE relaxation (14 atoms, 36 k-points, 7 steps): 13 s on 4 vCPUs (AMD EPYC)"}], "GGAs with dispersion forces": [{"method": "BEEF-vdW", "program": "VASP 6.6.1", "values": {"formation energy": -2.285}, "minus_measured": {"formation energy": 0.057}, "volume_above_measured_percent": 7.7}, {"method": "optB86b-vdW", "program": "VASP 6.6.1", "values": {"formation energy": -2.343}, "minus_measured": {"formation energy": -0.001}, "volume_above_measured_percent": -1.0}, {"method": "optB88-vdW", "program": "VASP 6.6.1", "values": {"formation energy": -2.439}, "minus_measured": {"formation energy": -0.097}, "volume_above_measured_percent": -1.0}, {"method": "PBE+D3", "program": "our DFT code", "values": {"formation energy": -2.247}, "minus_measured": {"formation energy": 0.095}, "volume_above_measured_percent": 0.4, "vCPU_hours": 0.05, "longest_run": "Our DFT code, PBE+D3 single point (14 atoms, 180 k-points): 13 s on 4 vCPUs (AMD EPYC)"}, {"method": "rev-vdW-DF2", "program": "VASP 6.6.1", "values": {"formation energy": -2.328}, "minus_measured": {"formation energy": 0.014}, "volume_above_measured_percent": -0.4}, {"method": "revPBE+D3", "program": "our DFT code", "values": {"formation energy": -2.181}, "minus_measured": {"formation energy": 0.161}, "volume_above_measured_percent": 2.7, "vCPU_hours": 0.053, "longest_run": "Our DFT code, revPBE+D3 single point (14 atoms, 180 k-points): 13 s on 4 vCPUs (AMD EPYC)"}, {"method": "rVV10", "program": "VASP 6.6.1", "values": {"formation energy": -2.37}, "minus_measured": {"formation energy": -0.028}, "volume_above_measured_percent": -0.8}, {"method": "vdW-DF-cx", "program": "VASP 6.6.1", "values": {"formation energy": -2.27}, "minus_measured": {"formation energy": 0.072}, "volume_above_measured_percent": 0.1}, {"method": "vdW-DF2", "program": "VASP 6.6.1", "values": {"formation energy": -2.56}, "minus_measured": {"formation energy": -0.218}, "volume_above_measured_percent": 4.5}, {"method": "vdW-DF3-opt2", "program": "VASP 6.6.1", "values": {"formation energy": -2.352}, "minus_measured": {"formation energy": -0.01}, "volume_above_measured_percent": -1.8}, {"method": "BEEF-vdW, with its ensemble's spread", "program": "VASP 6.6.1", "relaxed_again_from": "r²SCAN", "uncertainty_of_the_calculation": {"formation energy": 0.21}, "values": {"formation energy": -2.285}, "minus_measured": {"formation energy": 0.057}}], "meta-GGAs": [{"method": "LAK", "program": "VASP 6.6.1", "values": {"formation energy": -2.466}, "minus_measured": {"formation energy": -0.124}, "volume_above_measured_percent": -2.0}, {"method": "MS2", "program": "VASP 6.6.1", "values": {"formation energy": -2.207}, "minus_measured": {"formation energy": 0.135}, "volume_above_measured_percent": 0.1}, {"method": "revTPSS", "program": "VASP 6.6.1", "notes": ["In our tests this functional took one or more elements, which it isn't run on, to energies that seem too low by over 0.1 eV per atom. A compound could do the same."], "values": {"formation energy": -2.145}, "minus_measured": {"formation energy": 0.197}, "volume_above_measured_percent": 3.1}, {"method": "r²SCAN", "program": "our DFT code", "values": {"formation energy": -2.372, "cohesive energy": 5.38}, "minus_measured": {"formation energy": -0.03, "cohesive energy": 0.04}, "volume_above_measured_percent": -0.5, "vCPU_hours": 0.12, "longest_run": "Our DFT code, r²SCAN single point (14 atoms, 36 k-points, spin-polarised): 11 s on 4 vCPUs (AMD EPYC)"}, {"method": "r²SCAN", "program": "VASP 6.6.1", "values": {"formation energy": -2.376, "cohesive energy": 5.36}, "minus_measured": {"formation energy": -0.034, "cohesive energy": 0.02}, "volume_above_measured_percent": -0.6}, {"method": "r²SCAN", "program": "ABINIT 10.8.3", "notes": ["With this program's PAW files, the formation energies of some oxides, nitrides and fluorides lay 0.04 to 0.07 eV per atom from another program's in tests."], "values": {"formation energy": -2.353}, "minus_measured": {"formation energy": -0.011}, "volume_above_measured_percent": 0.0}, {"method": "r²SCAN+D3", "program": "our DFT code", "values": {"formation energy": -2.389}, "minus_measured": {"formation energy": -0.047}, "volume_above_measured_percent": -2.7, "vCPU_hours": 0.1, "longest_run": "Our DFT code, r²SCAN+D3 relaxation (14 atoms, 36 k-points, 5 steps): 12 s on 4 vCPUs (AMD EPYC)"}, {"method": "r²SCAN+D4", "program": "our DFT code", "values": {"formation energy": -2.383}, "minus_measured": {"formation energy": -0.041}, "volume_above_measured_percent": -1.8, "vCPU_hours": 0.11, "longest_run": "Our DFT code, r²SCAN+D4 relaxation (14 atoms, 36 k-points, 5 steps): 13 s on 4 vCPUs (AMD EPYC)"}, {"method": "r²SCAN+rVV10", "program": "our DFT code", "values": {"formation energy": -2.388, "cohesive energy": 5.48}, "minus_measured": {"formation energy": -0.046, "cohesive energy": 0.14}, "volume_above_measured_percent": -3.4, "vCPU_hours": 0.13, "longest_run": "Our DFT code, r²SCAN+rVV10 single point (14 atoms, 36 k-points, spin-polarised): 10 s on 4 vCPUs (AMD EPYC)"}, {"method": "SCAN", "program": "VASP 6.6.1", "values": {"formation energy": -2.378}, "minus_measured": {"formation energy": -0.036}, "volume_above_measured_percent": -2.3}, {"method": "r²SCAN+rVV10, corrected for spin–orbit coupling", "program": "our DFT code", "structure_from": "r²SCAN+rVV10", "spin_orbit_shift_from": {"formation energy": "r²SCAN+rVV10+SOC in our DFT code", "cohesive energy": "r²SCAN+rVV10+SOC in our DFT code"}, "values": {"formation energy": -2.382, "cohesive energy": 5.42}, "minus_measured": {"formation energy": -0.04, "cohesive energy": 0.08}, "vCPU_hours": 0.04, "longest_run": "Our DFT code, r²SCAN+rVV10+SOC single point with band energies (14 atoms, 30 k-points, bands at 12 k-points): 9 s on 16 vCPUs (Intel Xeon)"}, {"method": "r²SCAN, corrected for spin–orbit coupling", "program": "our DFT code", "structure_from": "r²SCAN", "spin_orbit_shift_from": {"formation energy": "r²SCAN+SOC in our DFT code", "cohesive energy": "r²SCAN+SOC in our DFT code"}, "values": {"formation energy": -2.366, "cohesive energy": 5.32}, "minus_measured": {"formation energy": -0.024, "cohesive energy": -0.02}, "vCPU_hours": 0.071, "longest_run": "Our DFT code, r²SCAN+SOC single point with band energies (14 atoms, 30 k-points, bands at 12 k-points): 16 s on 16 vCPUs (AMD EPYC)"}], "functionals with a Hubbard U": [{"method": "PBE+U", "program": "our DFT code", "is_fitted_to_such_measurements": true, "notes": ["The reference energies of O₂, F₂, Cl₂ and each metal with a U, and most values of U, were fitted to measured formation enthalpies, which may have included this crystal's."], "values": {"formation energy": -2.3}, "minus_measured": {"formation energy": 0.042}, "volume_above_measured_percent": 5.7, "vCPU_hours": 0.082, "longest_run": "Our DFT code, PBE+U relaxation (14 atoms, 36 k-points, 6 steps): 12 s on 4 vCPUs (AMD EPYC)"}], "hybrid functionals": [{"method": "B3LYP", "program": "our DFT code", "values": {"formation energy": -2.409}, "minus_measured": {"formation energy": -0.067}, "volume_above_measured_percent": 5.3, "vCPU_hours": 0.29, "longest_run": "Our DFT code, B3LYP relaxation (14 atoms, 16 k-points, 6 steps): 28 s on 16 vCPUs (AMD EPYC)"}, {"method": "HSE06", "program": "our DFT code", "values": {"formation energy": -2.201}, "minus_measured": {"formation energy": 0.141}, "volume_above_measured_percent": 2.6, "vCPU_hours": 0.42, "longest_run": "Our DFT code, HSE06 relaxation (14 atoms, 16 k-points, 6 steps): 35 s on 16 vCPUs (AMD EPYC)"}, {"method": "HSE06", "program": "VASP 6.6.1", "values": {"formation energy": -2.207}, "minus_measured": {"formation energy": 0.135}, "volume_above_measured_percent": 2.5}, {"method": "HSE06+D3", "program": "our DFT code", "values": {"formation energy": -2.213}, "minus_measured": {"formation energy": 0.129}, "volume_above_measured_percent": -3.5, "vCPU_hours": 0.29, "longest_run": "Our DFT code, HSE06+D3 relaxation (14 atoms, 16 k-points, 5 steps): 16 s on 16 vCPUs (AMD EPYC)"}, {"method": "HSEsol", "program": "our DFT code", "values": {"formation energy": -2.217}, "minus_measured": {"formation energy": 0.125}, "volume_above_measured_percent": -2.1, "vCPU_hours": 0.81, "longest_run": "Our DFT code, HSEsol relaxation (14 atoms, 16 k-points, 6 steps): 2.0 min on 16 vCPUs (AMD EPYC)"}, {"method": "PBE0", "program": "our DFT code", "values": {"formation energy": -2.211}, "minus_measured": {"formation energy": 0.131}, "volume_above_measured_percent": 2.5, "vCPU_hours": 0.27, "longest_run": "Our DFT code, PBE0 relaxation (14 atoms, 16 k-points, 6 steps): 16 s on 16 vCPUs (AMD EPYC)"}, {"method": "r²SCAN0", "program": "our DFT code", "values": {"formation energy": -2.309}, "minus_measured": {"formation energy": 0.033}, "volume_above_measured_percent": -1.3, "vCPU_hours": 0.27, "longest_run": "Our DFT code, r²SCAN0 relaxation (14 atoms, 16 k-points, 5 steps): 20 s on 16 vCPUs (AMD EPYC)"}, {"method": "r²SCANh", "program": "our DFT code", "values": {"formation energy": -2.347}, "minus_measured": {"formation energy": -0.005}, "volume_above_measured_percent": -0.9, "vCPU_hours": 0.32, "longest_run": "Our DFT code, r²SCANh relaxation (14 atoms, 16 k-points, 5 steps): 24 s on 16 vCPUs (Intel Xeon)"}, {"method": "HSE06, corrected for spin–orbit coupling", "program": "our DFT code", "structure_from": "HSE06", "spin_orbit_shift_from": {"formation energy": "r²SCAN+SOC in our DFT code"}, "values": {"formation energy": -2.194}, "minus_measured": {"formation energy": 0.148}, "vCPU_hours": 0.36, "longest_run": "Our DFT code, HSE06+SOC single point with band energies (14 atoms, 16 k-points, bands at 1 k-point): 74 s on 16 vCPUs (Intel Xeon)"}], "the RPA": [{"method": "RPA", "program": "VASP 6.6.1", "structure_from": "r²SCAN", "uncertainty_of_the_calculation": {"formation energy": 0.03}, "notes": ["The RPA's orbitals, r²SCAN's and not PBEsol's, were chosen here partly because they matched measured energies and volumes slightly better, in tests that may have included this crystal."], "values": {"formation energy": -2.32}, "minus_measured": {"formation energy": 0.02}}], "quantum Monte Carlo and coupled clusters": [{"method": "diffusion Monte Carlo", "program": "QMCPACK 4.4.0; Quantum ESPRESSO 7.5", "structure_from": "r²SCAN", "uncertainty_of_the_calculation": {"cohesive energy": 0.08}, "notes": ["In our tests, compounds of Nb, Mo, Rh, Pd, W and Pt were bound too weakly, by up to 1.5 eV for each such atom, so the cohesive energy of K₂WO₄ may be up to 0.21 eV per atom too low, beyond its error.", "Spin–orbit coupling, which is left out, lowers the free atoms by about 0.05 eV per atom, by measured or calculated levels, so the cohesive energy of K₂WO₄ is too high by up to about that much, here and in a functional alike."], "values": {"cohesive energy": 5.25}, "minus_measured": {"cohesive energy": -0.09}}]}, "without_a_value": [{"methods": ["AM05 in VASP"], "why": "It ran, and gave no value of this that we count. Its report says: Elemental O couldn't be calculated in AM05, so there is no formation energy."}, {"methods": ["r²SCAN-L in VASP"], "why": "Our set-up doesn't run it."}, {"methods": ["OFR2 in VASP"], "why": "Our set-up doesn't run it."}, {"methods": ["AFQMC on cohesion, on r²SCAN in our DFT code"], "why": "Our set-up doesn't run it: The RPA that corrects AFQMC could outlast the 20 hours that a run is given here. That limit goes by the cell's volume and electrons, the number of its symmetry operations, and an estimate of its k-mesh, which changes in steps, so that a slightly larger cell can be within it. It is reached sooner with the d shell of W."}]}